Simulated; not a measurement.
{"formula": "BaPd(IO3)4", "space_group": "P1", "property": "cell", "units": {"volume": "Å³ per atom", "a": "Å", "b": "Å", "c": "Å", "α": "degrees", "β": "degrees", "γ": "degrees"}, "notes": ["The measured volume is a single paper's, mostly at room temperature, and other papers' can differ from it by 1 or 2%.", "A calculated cell leaves out zero-point and thermal expansion, unless its method names them.", "The starting structure is a measured one from the Crystallography Open Database, with 18 atoms in the primitive cell.", "The measured cell has been carried to the calculated one's setting, which needn't be its paper's.", "A method without structure_from relaxed the crystal itself. Its time sums all of its runs on this crystal, with any search of magnetic orders. A method with structure_from starts from that ground state, whose runs its time leaves out, and so does one with relaxed_again_from, which then relaxes the crystal by its own method. Runs on elements and free atoms, which many crystals share, are mostly left out too. Machines differ, so like runs' times can differ severalfold. K-points are counted before symmetry."], "measured": [{"quantity": "volume", "value": 16.6, "conditions": "at an unlisted temperature", "source": "Sun et al., Inorganic Chemistry, 2010; COD 4316840"}, {"quantity": "a", "value": 5.753, "conditions": "at an unlisted temperature", "source": "Sun et al., Inorganic Chemistry, 2010; COD 4316840"}, {"quantity": "b", "value": 7.33, "conditions": "at an unlisted temperature", "source": "Sun et al., Inorganic Chemistry, 2010; COD 4316840"}, {"quantity": "c", "value": 8.119, "conditions": "at an unlisted temperature", "source": "Sun et al., Inorganic Chemistry, 2010; COD 4316840"}, {"quantity": "α", "value": 105.49, "conditions": "at an unlisted temperature", "source": "Sun et al., Inorganic Chemistry, 2010; COD 4316840"}, {"quantity": "β", "value": 94.39, "conditions": "at an unlisted temperature", "source": "Sun et al., Inorganic Chemistry, 2010; COD 4316840"}, {"quantity": "γ", "value": 112.42, "conditions": "at an unlisted temperature", "source": "Sun et al., Inorganic Chemistry, 2010; COD 4316840"}], "calculated": {"the local density approximation": [{"method": "LDA", "program": "our DFT code", "values": {"volume": 14.8, "a": 5.571, "b": 7.09, "c": 7.718, "α": 105.63, "β": 92.1, "γ": 113.16}, "minus_measured": {"volume": -1.8, "a": -0.182, "b": -0.24, "c": -0.401, "α": 0.14, "β": -2.29, "γ": 0.74}, "volume_above_measured_percent": -10.8, "vCPU_hours": 0.3, "longest_run": "Our DFT code, LDA single point (18 atoms, 48 k-points, spin-polarised): 55 s on 4 vCPUs (Intel Xeon)"}], "GGAs": [{"method": "AM05", "program": "VASP 6.6.1", "values": {"volume": 17.08, "a": 5.955, "b": 7.412, "c": 8.013, "α": 105.06, "β": 94.52, "γ": 113.17}, "minus_measured": {"volume": 0.48, "a": 0.202, "b": 0.082, "c": -0.106, "α": -0.43, "β": 0.13, "γ": 0.75}, "volume_above_measured_percent": 2.9}, {"method": "BLYP", "program": "our DFT code", "values": {"volume": 19.72, "a": 6.259, "b": 7.741, "c": 8.442, "α": 105.55, "β": 96.06, "γ": 112.2}, "minus_measured": {"volume": 3.12, "a": 0.506, "b": 0.411, "c": 0.323, "α": 0.06, "β": 1.67, "γ": -0.22}, "volume_above_measured_percent": 18.8, "vCPU_hours": 0.45, "longest_run": "Our DFT code, BLYP single point (18 atoms, 36 k-points, spin-polarised): 45 s on 4 vCPUs (Intel Xeon)"}, {"method": "PBE", "program": "VASP 6.6.1", "values": {"volume": 18.16, "a": 6.068, "b": 7.552, "c": 8.215, "α": 105.18, "β": 95.38, "γ": 112.78}, "minus_measured": {"volume": 1.56, "a": 0.315, "b": 0.222, "c": 0.096, "α": -0.31, "β": 0.99, "γ": 0.36}, "volume_above_measured_percent": 9.4}, {"method": "PBE", "program": "our DFT code", "values": {"volume": 18.14, "a": 6.064, "b": 7.549, "c": 8.211, "α": 105.16, "β": 95.36, "γ": 112.72}, "minus_measured": {"volume": 1.54, "a": 0.311, "b": 0.219, "c": 0.092, "α": -0.33, "β": 0.97, "γ": 0.3}, "volume_above_measured_percent": 9.3, "vCPU_hours": 0.32, "longest_run": "Our DFT code, PBE single point (18 atoms, 36 k-points, spin-polarised): 43 s on 4 vCPUs (Intel Xeon)"}, {"method": "PBEsol", "program": "our DFT code", "values": {"volume": 16.14, "a": 5.79, "b": 7.293, "c": 7.908, "α": 105.24, "β": 93.6, "γ": 113.33}, "minus_measured": {"volume": -0.46, "a": 0.037, "b": -0.037, "c": -0.211, "α": -0.25, "β": -0.79, "γ": 0.91}, "volume_above_measured_percent": -2.8, "vCPU_hours": 0.43, "longest_run": "Our DFT code, PBEsol single point (18 atoms, 36 k-points, spin-polarised): 43 s on 4 vCPUs (Intel Xeon)"}, {"method": "PBEsol", "program": "VASP 6.6.1", "values": {"volume": 16.16, "a": 5.794, "b": 7.296, "c": 7.913, "α": 105.23, "β": 93.67, "γ": 113.37}, "minus_measured": {"volume": -0.44, "a": 0.041, "b": -0.034, "c": -0.206, "α": -0.26, "β": -0.72, "γ": 0.95}, "volume_above_measured_percent": -2.7}, {"method": "revPBE", "program": "our DFT code", "caution": "Some of these results are doubtful; see the notes after them.", "values": {"volume": 20.17, "a": 6.348, "b": 7.833, "c": 8.466, "α": 106.01, "β": 95.6, "γ": 112.75}, "minus_measured": {"volume": 3.57, "a": 0.595, "b": 0.503, "c": 0.347, "α": 0.52, "β": 1.21, "γ": 0.33}, "volume_above_measured_percent": 21.5, "vCPU_hours": 0.46, "longest_run": "Our DFT code, revPBE single point (18 atoms, 36 k-points, spin-polarised): 43 s on 4 vCPUs (Intel Xeon)", "notes_on_the_results": {"notes": ["Its relaxation moved far from the starting structure, so its bonding may differ from the real crystal's."]}}, {"method": "RPBE", "program": "our DFT code", "caution": "Some of these results are doubtful; see the notes after them.", "values": {"volume": 20.8, "a": 6.417, "b": 7.942, "c": 8.563, "α": 106.51, "β": 95.35, "γ": 113.08}, "minus_measured": {"volume": 4.2, "a": 0.664, "b": 0.612, "c": 0.444, "α": 1.02, "β": 0.96, "γ": 0.66}, "volume_above_measured_percent": 25.3, "vCPU_hours": 0.53, "longest_run": "Our DFT code, RPBE single point (18 atoms, 36 k-points, spin-polarised): 46 s on 4 vCPUs (Intel Xeon)", "notes_on_the_results": {"notes": ["Its relaxation moved far from the starting structure, so its bonding may differ from the real crystal's."]}}], "GGAs with dispersion forces": [{"method": "BEEF-vdW", "program": "VASP 6.6.1", "values": {"volume": 18.52, "a": 6.04, "b": 7.608, "c": 8.356, "α": 105.5, "β": 95.48, "γ": 112.45}, "minus_measured": {"volume": 1.92, "a": 0.287, "b": 0.278, "c": 0.237, "α": 0.01, "β": 1.09, "γ": 0.03}, "volume_above_measured_percent": 11.6}, {"method": "optB86b-vdW", "program": "VASP 6.6.1", "values": {"volume": 16.09, "a": 5.702, "b": 7.285, "c": 7.987, "α": 105.67, "β": 93.34, "γ": 112.78}, "minus_measured": {"volume": -0.51, "a": -0.051, "b": -0.045, "c": -0.132, "α": 0.18, "β": -1.05, "γ": 0.36}, "volume_above_measured_percent": -3.1}, {"method": "optB88-vdW", "program": "VASP 6.6.1", "values": {"volume": 16.38, "a": 5.728, "b": 7.326, "c": 8.052, "α": 105.62, "β": 93.71, "γ": 112.69}, "minus_measured": {"volume": -0.22, "a": -0.025, "b": -0.004, "c": -0.067, "α": 0.13, "β": -0.68, "γ": 0.27}, "volume_above_measured_percent": -1.4}, {"method": "PBE+D3", "program": "our DFT code", "values": {"volume": 16.65, "a": 5.8, "b": 7.346, "c": 8.068, "α": 105.27, "β": 94.41, "γ": 112.73}, "minus_measured": {"volume": 0.05, "a": 0.047, "b": 0.016, "c": -0.051, "α": -0.22, "β": 0.02, "γ": 0.31}, "volume_above_measured_percent": 0.3, "vCPU_hours": 0.38, "longest_run": "Our DFT code, PBE+D3 single point (18 atoms, 36 k-points, spin-polarised): 44 s on 4 vCPUs (Intel Xeon)"}, {"method": "rev-vdW-DF2", "program": "VASP 6.6.1", "values": {"volume": 16.23, "a": 5.729, "b": 7.305, "c": 8.005, "α": 105.59, "β": 93.54, "γ": 112.81}, "minus_measured": {"volume": -0.37, "a": -0.024, "b": -0.025, "c": -0.114, "α": 0.1, "β": -0.85, "γ": 0.39}, "volume_above_measured_percent": -2.2}, {"method": "revPBE+D3", "program": "our DFT code", "values": {"volume": 16.74, "a": 5.785, "b": 7.342, "c": 8.137, "α": 105.36, "β": 94.56, "γ": 112.55}, "minus_measured": {"volume": 0.14, "a": 0.032, "b": 0.012, "c": 0.018, "α": -0.13, "β": 0.17, "γ": 0.13}, "volume_above_measured_percent": 0.8, "vCPU_hours": 0.49, "longest_run": "Our DFT code, revPBE+D3 single point (18 atoms, 36 k-points, spin-polarised): 47 s on 4 vCPUs (Intel Xeon)"}, {"method": "rVV10", "program": "VASP 6.6.1", "values": {"volume": 16.66, "a": 5.749, "b": 7.364, "c": 8.118, "α": 105.54, "β": 94.07, "γ": 112.57}, "minus_measured": {"volume": 0.06, "a": -0.004, "b": 0.034, "c": -0.001, "α": 0.05, "β": -0.32, "γ": 0.15}, "volume_above_measured_percent": 0.3}, {"method": "vdW-DF-cx", "program": "VASP 6.6.1", "values": {"volume": 15.89, "a": 5.697, "b": 7.262, "c": 7.933, "α": 105.66, "β": 93.06, "γ": 113.1}, "minus_measured": {"volume": -0.71, "a": -0.056, "b": -0.068, "c": -0.186, "α": 0.17, "β": -1.33, "γ": 0.68}, "volume_above_measured_percent": -4.3}, {"method": "vdW-DF2", "program": "VASP 6.6.1", "values": {"volume": 18.3, "a": 5.957, "b": 7.567, "c": 8.385, "α": 105.43, "β": 95.31, "γ": 112.15}, "minus_measured": {"volume": 1.7, "a": 0.204, "b": 0.237, "c": 0.266, "α": -0.06, "β": 0.92, "γ": -0.27}, "volume_above_measured_percent": 10.3}, {"method": "vdW-DF3-opt2", "program": "VASP 6.6.1", "values": {"volume": 15.97, "a": 5.688, "b": 7.265, "c": 7.966, "α": 105.66, "β": 93.28, "γ": 112.77}, "minus_measured": {"volume": -0.63, "a": -0.065, "b": -0.065, "c": -0.153, "α": 0.17, "β": -1.11, "γ": 0.35}, "volume_above_measured_percent": -3.8}], "meta-GGAs": [{"method": "LAK", "program": "VASP 6.6.1", "values": {"volume": 17.48, "a": 5.842, "b": 7.431, "c": 8.295, "α": 105.38, "β": 95.14, "γ": 111.99}, "minus_measured": {"volume": 0.88, "a": 0.089, "b": 0.101, "c": 0.176, "α": -0.11, "β": 0.75, "γ": -0.43}, "volume_above_measured_percent": 5.3}, {"method": "MS2", "program": "VASP 6.6.1", "values": {"volume": 16.73, "a": 5.853, "b": 7.36, "c": 8.021, "α": 105.23, "β": 93.96, "γ": 112.96}, "minus_measured": {"volume": 0.13, "a": 0.1, "b": 0.03, "c": -0.098, "α": -0.26, "β": -0.43, "γ": 0.54}, "volume_above_measured_percent": 0.8}, {"method": "revTPSS", "program": "VASP 6.6.1", "values": {"volume": 16.89, "a": 5.893, "b": 7.395, "c": 8.028, "α": 105.38, "β": 93.71, "γ": 113.33}, "minus_measured": {"volume": 0.29, "a": 0.14, "b": 0.065, "c": -0.091, "α": -0.11, "β": -0.68, "γ": 0.91}, "volume_above_measured_percent": 1.7}, {"method": "r²SCAN", "program": "our DFT code", "values": {"volume": 16.9, "a": 5.835, "b": 7.374, "c": 8.109, "α": 105.35, "β": 94.36, "γ": 112.66}, "minus_measured": {"volume": 0.3, "a": 0.082, "b": 0.044, "c": -0.01, "α": -0.14, "β": -0.03, "γ": 0.24}, "volume_above_measured_percent": 1.8, "vCPU_hours": 0.38, "longest_run": "Our DFT code, r²SCAN single point (18 atoms, 140 k-points): 17 s on 16 vCPUs (AMD EPYC)"}, {"method": "r²SCAN", "program": "VASP 6.6.1", "values": {"volume": 16.91, "a": 5.844, "b": 7.376, "c": 8.102, "α": 105.35, "β": 94.35, "γ": 112.72}, "minus_measured": {"volume": 0.31, "a": 0.091, "b": 0.046, "c": -0.017, "α": -0.14, "β": -0.04, "γ": 0.3}, "volume_above_measured_percent": 1.9}, {"method": "r²SCAN+D3", "program": "our DFT code", "values": {"volume": 16.31, "a": 5.722, "b": 7.296, "c": 8.045, "α": 105.5, "β": 93.82, "γ": 112.54}, "minus_measured": {"volume": -0.29, "a": -0.031, "b": -0.034, "c": -0.074, "α": 0.01, "β": -0.57, "γ": 0.12}, "volume_above_measured_percent": -1.8, "vCPU_hours": 0.55, "longest_run": "Our DFT code, r²SCAN+D3 single point (18 atoms, 140 k-points): 32 s on 16 vCPUs (Intel Xeon)"}, {"method": "r²SCAN+D4", "program": "our DFT code", "values": {"volume": 16.35, "a": 5.732, "b": 7.304, "c": 8.046, "α": 105.48, "β": 93.86, "γ": 112.56}, "minus_measured": {"volume": -0.25, "a": -0.021, "b": -0.026, "c": -0.073, "α": -0.01, "β": -0.53, "γ": 0.14}, "volume_above_measured_percent": -1.5, "vCPU_hours": 0.39, "longest_run": "Our DFT code, r²SCAN+D4 single point (18 atoms, 140 k-points): 20 s on 16 vCPUs (AMD EPYC)"}, {"method": "r²SCAN+rVV10", "program": "our DFT code", "values": {"volume": 16.0, "a": 5.67, "b": 7.26, "c": 7.997, "α": 105.63, "β": 93.33, "γ": 112.55}, "minus_measured": {"volume": -0.6, "a": -0.083, "b": -0.07, "c": -0.122, "α": 0.14, "β": -1.06, "γ": 0.13}, "volume_above_measured_percent": -3.6, "vCPU_hours": 0.51, "longest_run": "Our DFT code, r²SCAN+rVV10 relaxation (18 atoms, 36 k-points, 9 steps): 32 s on 16 vCPUs (Intel Xeon)"}, {"method": "SCAN", "program": "VASP 6.6.1", "values": {"volume": 16.56, "a": 5.794, "b": 7.336, "c": 8.04, "α": 105.32, "β": 94.04, "γ": 112.8}, "minus_measured": {"volume": -0.04, "a": 0.041, "b": 0.006, "c": -0.079, "α": -0.17, "β": -0.35, "γ": 0.38}, "volume_above_measured_percent": -0.3}], "hybrid functionals": [{"method": "B3LYP", "program": "our DFT code", "values": {"volume": 18.69, "a": 6.108, "b": 7.584, "c": 8.348, "α": 105.39, "β": 95.97, "γ": 112.06}, "minus_measured": {"volume": 2.09, "a": 0.355, "b": 0.254, "c": 0.229, "α": -0.1, "β": 1.58, "γ": -0.36}, "volume_above_measured_percent": 12.6, "vCPU_hours": 1.5, "longest_run": "Our DFT code, B3LYP relaxation (18 atoms, 24 k-points, 7 steps): 2.4 min on 16 vCPUs (Intel Xeon)"}, {"method": "HSE06", "program": "our DFT code", "values": {"volume": 17.52, "a": 5.968, "b": 7.446, "c": 8.144, "α": 105.16, "β": 95.11, "γ": 112.49}, "minus_measured": {"volume": 0.92, "a": 0.215, "b": 0.116, "c": 0.025, "α": -0.33, "β": 0.72, "γ": 0.07}, "volume_above_measured_percent": 5.5, "vCPU_hours": 1.1, "longest_run": "Our DFT code, HSE06 relaxation (18 atoms, 24 k-points, 8 steps): 64 s on 16 vCPUs (AMD EPYC)"}, {"method": "HSE06", "program": "VASP 6.6.1", "values": {"volume": 17.49, "a": 5.96, "b": 7.447, "c": 8.149, "α": 105.2, "β": 95.15, "γ": 112.59}, "minus_measured": {"volume": 0.89, "a": 0.207, "b": 0.117, "c": 0.03, "α": -0.29, "β": 0.76, "γ": 0.17}, "volume_above_measured_percent": 5.3}, {"method": "HSE06+D3", "program": "our DFT code", "values": {"volume": 15.9, "a": 5.677, "b": 7.231, "c": 7.967, "α": 105.39, "β": 93.66, "γ": 112.49}, "minus_measured": {"volume": -0.7, "a": -0.076, "b": -0.099, "c": -0.152, "α": -0.1, "β": -0.73, "γ": 0.07}, "volume_above_measured_percent": -4.2, "vCPU_hours": 1.3, "longest_run": "Our DFT code, HSE06 single point with band energies (18 atoms, 48 k-points, bands at 5 k-points): 81 s on 16 vCPUs (Intel Xeon)"}, {"method": "HSEsol", "program": "our DFT code", "values": {"volume": 16.13, "a": 5.77, "b": 7.262, "c": 7.94, "α": 105.19, "β": 93.9, "γ": 112.9}, "minus_measured": {"volume": -0.47, "a": 0.017, "b": -0.068, "c": -0.179, "α": -0.3, "β": -0.49, "γ": 0.48}, "volume_above_measured_percent": -2.8, "vCPU_hours": 6.3, "longest_run": "Our DFT code, HSEsol relaxation (18 atoms, 24 k-points, 10 steps): 15 min on 16 vCPUs (AMD EPYC)"}, {"method": "PBE0", "program": "our DFT code", "values": {"volume": 17.46, "a": 5.957, "b": 7.438, "c": 8.142, "α": 105.16, "β": 95.08, "γ": 112.54}, "minus_measured": {"volume": 0.86, "a": 0.204, "b": 0.108, "c": 0.023, "α": -0.33, "β": 0.69, "γ": 0.12}, "volume_above_measured_percent": 5.2, "vCPU_hours": 1.1, "longest_run": "Our DFT code, PBE0 relaxation (18 atoms, 24 k-points, 8 steps): 77 s on 16 vCPUs (AMD EPYC)"}, {"method": "r²SCAN0", "program": "our DFT code", "values": {"volume": 16.71, "a": 5.807, "b": 7.332, "c": 8.089, "α": 105.29, "β": 94.38, "γ": 112.51}, "minus_measured": {"volume": 0.11, "a": 0.054, "b": 0.002, "c": -0.03, "α": -0.2, "β": -0.01, "γ": 0.09}, "volume_above_measured_percent": 0.7, "vCPU_hours": 1.3, "longest_run": "Our DFT code, r²SCAN0 relaxation (18 atoms, 24 k-points, 10 steps): 2.2 min on 16 vCPUs (AMD EPYC)"}, {"method": "r²SCANh", "program": "our DFT code", "values": {"volume": 16.83, "a": 5.826, "b": 7.358, "c": 8.1, "α": 105.32, "β": 94.38, "γ": 112.62}, "minus_measured": {"volume": 0.23, "a": 0.073, "b": 0.028, "c": -0.019, "α": -0.17, "β": -0.01, "γ": 0.2}, "volume_above_measured_percent": 1.4, "vCPU_hours": 1.3, "longest_run": "Our DFT code, r²SCANh relaxation (18 atoms, 24 k-points, 8 steps): 2.2 min on 16 vCPUs (Intel Xeon)"}]}, "without_a_value": [{"methods": ["r²SCAN in ABINIT"]}, {"methods": ["r²SCAN-L in VASP"], "why": "Our set-up doesn't run it."}, {"methods": ["OFR2 in VASP"], "why": "Our set-up doesn't run it."}]}